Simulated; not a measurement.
{"formula": "NaInSe2", "space_group": "R-3m", "property": "cell", "units": {"volume": "Å³ per atom", "a": "Å", "c": "Å"}, "notes": ["The measured volume is a single paper's, mostly at room temperature, and other papers' can differ from it by 1 or 2%.", "A calculated cell leaves out zero-point and thermal expansion, unless its method names them.", "The starting structure is a measured one from the Crystallography Open Database, with 4 atoms in the primitive cell.", "A method without structure_from relaxed the crystal itself. Its time sums all of its runs on this crystal, with any search of magnetic orders. A method with structure_from starts from that ground state, whose runs its time leaves out, and so does one with relaxed_again_from, which then relaxes the crystal by its own method. Runs on elements and free atoms, which many crystals share, are mostly left out too. Machines differ, so like runs' times can differ severalfold. K-points are counted before symmetry."], "measured": [{"quantity": "volume", "value": 23.79, "conditions": "at an unlisted temperature", "source": "Hoppe et al., Zeitschrift für anorganische und allgemeine Chemie 309, 49, 1961; COD 1537426"}, {"quantity": "a", "value": 3.972, "conditions": "at an unlisted temperature", "source": "Hoppe et al., Zeitschrift für anorganische und allgemeine Chemie 309, 49, 1961; COD 1537426"}, {"quantity": "c", "value": 20.89, "conditions": "at an unlisted temperature", "source": "Hoppe et al., Zeitschrift für anorganische und allgemeine Chemie 309, 49, 1961; COD 1537426"}], "calculated": {"the local density approximation": [{"method": "LDA", "program": "our DFT code", "values": {"volume": 22.82, "a": 3.928, "c": 20.497}, "minus_measured": {"volume": -0.97, "a": -0.044, "c": -0.393}, "volume_above_measured_percent": -4.0, "vCPU_hours": 0.032, "longest_run": "Our DFT code, LDA relaxation (4 atoms, 242 k-points, 6 steps): 14 s on 4 vCPUs (Intel Xeon)"}], "GGAs": [{"method": "AM05", "program": "VASP 6.6.1", "values": {"volume": 24.12, "a": 3.983, "c": 21.073}, "minus_measured": {"volume": 0.33, "a": 0.011, "c": 0.183}, "volume_above_measured_percent": 1.4}, {"method": "BLYP", "program": "our DFT code", "values": {"volume": 26.41, "a": 4.129, "c": 21.459}, "minus_measured": {"volume": 2.62, "a": 0.157, "c": 0.569}, "volume_above_measured_percent": 11.0, "vCPU_hours": 0.037, "longest_run": "Our DFT code, BLYP single point with band energies (4 atoms, 256 k-points, bands at 151 k-points): 8 s on 4 vCPUs (Intel Xeon)"}, {"method": "PBE", "program": "VASP 6.6.1", "values": {"volume": 24.93, "a": 4.039, "c": 21.173}, "minus_measured": {"volume": 1.14, "a": 0.067, "c": 0.283}, "volume_above_measured_percent": 4.8}, {"method": "PBE", "program": "our DFT code", "values": {"volume": 24.92, "a": 4.039, "c": 21.165}, "minus_measured": {"volume": 1.13, "a": 0.067, "c": 0.275}, "volume_above_measured_percent": 4.8, "vCPU_hours": 0.029, "longest_run": "Our DFT code, PBE relaxation (4 atoms, 108 k-points, 7 steps): 7 s on 4 vCPUs (Intel Xeon)"}, {"method": "PBEsol", "program": "our DFT code", "values": {"volume": 23.79, "a": 3.973, "c": 20.887}, "minus_measured": {"volume": 0.0, "a": 0.001, "c": -0.003}, "volume_above_measured_percent": 0.0, "vCPU_hours": 0.023, "longest_run": "Our DFT code, PBEsol relaxation (4 atoms, 108 k-points, 6 steps): 5 s on 4 vCPUs (Intel Xeon)"}, {"method": "PBEsol", "program": "VASP 6.6.1", "values": {"volume": 23.81, "a": 3.971, "c": 20.916}, "minus_measured": {"volume": 0.02, "a": -0.001, "c": 0.026}, "volume_above_measured_percent": 0.1}, {"method": "revPBE", "program": "our DFT code", "values": {"volume": 25.77, "a": 4.078, "c": 21.472}, "minus_measured": {"volume": 1.98, "a": 0.106, "c": 0.582}, "volume_above_measured_percent": 8.3, "vCPU_hours": 0.032, "longest_run": "Our DFT code, revPBE relaxation (4 atoms, 108 k-points, 6 steps): 7 s on 4 vCPUs (Intel Xeon)"}, {"method": "RPBE", "program": "our DFT code", "values": {"volume": 25.97, "a": 4.09, "c": 21.515}, "minus_measured": {"volume": 2.18, "a": 0.118, "c": 0.625}, "volume_above_measured_percent": 9.2, "vCPU_hours": 0.033, "longest_run": "Our DFT code, RPBE relaxation (4 atoms, 108 k-points, 6 steps): 8 s on 4 vCPUs (Intel Xeon)"}], "GGAs with dispersion forces": [{"method": "BEEF-vdW", "program": "VASP 6.6.1", "values": {"volume": 25.16, "a": 4.062, "c": 21.125}, "minus_measured": {"volume": 1.37, "a": 0.09, "c": 0.235}, "volume_above_measured_percent": 5.8}, {"method": "optB86b-vdW", "program": "VASP 6.6.1", "values": {"volume": 24.18, "a": 4.004, "c": 20.905}, "minus_measured": {"volume": 0.39, "a": 0.032, "c": 0.015}, "volume_above_measured_percent": 1.7}, {"method": "optB88-vdW", "program": "VASP 6.6.1", "values": {"volume": 24.52, "a": 4.031, "c": 20.913}, "minus_measured": {"volume": 0.73, "a": 0.059, "c": 0.023}, "volume_above_measured_percent": 3.1}, {"method": "PBE+D3", "program": "our DFT code", "values": {"volume": 23.61, "a": 3.981, "c": 20.647}, "minus_measured": {"volume": -0.18, "a": 0.009, "c": -0.243}, "volume_above_measured_percent": -0.7, "vCPU_hours": 0.022, "longest_run": "Our DFT code, PBE+D3 relaxation (4 atoms, 108 k-points, 7 steps): 7 s on 4 vCPUs (Intel Xeon)"}, {"method": "rev-vdW-DF2", "program": "VASP 6.6.1", "values": {"volume": 24.26, "a": 4.008, "c": 20.931}, "minus_measured": {"volume": 0.47, "a": 0.036, "c": 0.041}, "volume_above_measured_percent": 2.0}, {"method": "revPBE+D3", "program": "our DFT code", "values": {"volume": 23.23, "a": 3.963, "c": 20.494}, "minus_measured": {"volume": -0.56, "a": -0.009, "c": -0.396}, "volume_above_measured_percent": -2.3, "vCPU_hours": 0.028, "longest_run": "Our DFT code, revPBE+D3 relaxation (4 atoms, 108 k-points, 6 steps): 6 s on 4 vCPUs (Intel Xeon)"}, {"method": "rVV10", "program": "VASP 6.6.1", "values": {"volume": 25.04, "a": 4.067, "c": 20.975}, "minus_measured": {"volume": 1.25, "a": 0.095, "c": 0.085}, "volume_above_measured_percent": 5.3}, {"method": "vdW-DF-cx", "program": "VASP 6.6.1", "values": {"volume": 24.1, "a": 3.989, "c": 20.994}, "minus_measured": {"volume": 0.31, "a": 0.017, "c": 0.104}, "volume_above_measured_percent": 1.3}, {"method": "vdW-DF2", "program": "VASP 6.6.1", "values": {"volume": 26.66, "a": 4.163, "c": 21.322}, "minus_measured": {"volume": 2.87, "a": 0.191, "c": 0.432}, "volume_above_measured_percent": 12.1}, {"method": "vdW-DF3-opt2", "program": "VASP 6.6.1", "values": {"volume": 24.07, "a": 3.999, "c": 20.861}, "minus_measured": {"volume": 0.28, "a": 0.027, "c": -0.029}, "volume_above_measured_percent": 1.2}], "meta-GGAs": [{"method": "LAK", "program": "VASP 6.6.1", "values": {"volume": 24.67, "a": 4.049, "c": 20.852}, "minus_measured": {"volume": 0.88, "a": 0.077, "c": -0.038}, "volume_above_measured_percent": 3.7}, {"method": "MS2", "program": "VASP 6.6.1", "values": {"volume": 23.82, "a": 3.977, "c": 20.862}, "minus_measured": {"volume": 0.03, "a": 0.005, "c": -0.028}, "volume_above_measured_percent": 0.1}, {"method": "revTPSS", "program": "VASP 6.6.1", "values": {"volume": 24.13, "a": 3.986, "c": 21.046}, "minus_measured": {"volume": 0.34, "a": 0.014, "c": 0.156}, "volume_above_measured_percent": 1.5}, {"method": "r²SCAN", "program": "our DFT code", "values": {"volume": 24.08, "a": 3.997, "c": 20.88}, "minus_measured": {"volume": 0.29, "a": 0.025, "c": -0.01}, "volume_above_measured_percent": 1.2, "vCPU_hours": 0.037, "longest_run": "Our DFT code, r²SCAN relaxation (4 atoms, 108 k-points, 5 steps): 9 s on 4 vCPUs (Intel Xeon)"}, {"method": "r²SCAN", "program": "VASP 6.6.1", "values": {"volume": 23.99, "a": 3.992, "c": 20.864}, "minus_measured": {"volume": 0.2, "a": 0.02, "c": -0.026}, "volume_above_measured_percent": 0.9}, {"method": "r²SCAN", "program": "ABINIT 10.8.3", "values": {"volume": 24.11, "a": 3.995, "c": 20.933}, "minus_measured": {"volume": 0.32, "a": 0.023, "c": 0.043}, "volume_above_measured_percent": 1.4}, {"method": "r²SCAN+D3", "program": "our DFT code", "values": {"volume": 23.51, "a": 3.973, "c": 20.643}, "minus_measured": {"volume": -0.28, "a": 0.001, "c": -0.247}, "volume_above_measured_percent": -1.2, "vCPU_hours": 0.043, "longest_run": "Our DFT code, r²SCAN+D3 relaxation (4 atoms, 108 k-points, 7 steps): 13 s on 4 vCPUs (Intel Xeon)"}, {"method": "r²SCAN+D4", "program": "our DFT code", "values": {"volume": 23.77, "a": 3.984, "c": 20.749}, "minus_measured": {"volume": -0.02, "a": 0.012, "c": -0.141}, "volume_above_measured_percent": -0.1, "vCPU_hours": 0.042, "longest_run": "Our DFT code, r²SCAN+D4 relaxation (4 atoms, 108 k-points, 6 steps): 11 s on 4 vCPUs (Intel Xeon)"}, {"method": "r²SCAN+rVV10", "program": "our DFT code", "values": {"volume": 23.66, "a": 3.978, "c": 20.718}, "minus_measured": {"volume": -0.13, "a": 0.006, "c": -0.172}, "volume_above_measured_percent": -0.5, "vCPU_hours": 0.07, "longest_run": "Our DFT code, r²SCAN+rVV10 relaxation (4 atoms, 108 k-points, 6 steps): 27 s on 4 vCPUs (Intel Xeon)"}, {"method": "SCAN", "program": "VASP 6.6.1", "values": {"volume": 23.84, "a": 3.986, "c": 20.793}, "minus_measured": {"volume": 0.05, "a": 0.014, "c": -0.097}, "volume_above_measured_percent": 0.2}], "hybrid functionals": [{"method": "B3LYP", "program": "our DFT code", "values": {"volume": 25.29, "a": 4.068, "c": 21.183}, "minus_measured": {"volume": 1.5, "a": 0.096, "c": 0.293}, "volume_above_measured_percent": 6.3, "vCPU_hours": 0.43, "longest_run": "Our DFT code, B3LYP relaxation (4 atoms, 50 k-points, 6 steps): 60 s on 16 vCPUs (AMD EPYC)"}, {"method": "HSE06", "program": "our DFT code", "values": {"volume": 24.13, "a": 3.995, "c": 20.949}, "minus_measured": {"volume": 0.34, "a": 0.023, "c": 0.059}, "volume_above_measured_percent": 1.4, "vCPU_hours": 0.37, "longest_run": "Our DFT code, HSE06 single point with band energies (4 atoms, 108 k-points, bands at 1 k-point): 45 s on 16 vCPUs (Intel Xeon)"}, {"method": "HSE06", "program": "VASP 6.6.1", "values": {"volume": 24.14, "a": 3.99, "c": 21.006}, "minus_measured": {"volume": 0.35, "a": 0.018, "c": 0.116}, "volume_above_measured_percent": 1.5}, {"method": "HSE06+D3", "program": "our DFT code", "values": {"volume": 22.59, "a": 3.925, "c": 20.317}, "minus_measured": {"volume": -1.2, "a": -0.047, "c": -0.573}, "volume_above_measured_percent": -5.0, "vCPU_hours": 0.46, "longest_run": "Our DFT code, HSE06+D3 relaxation (4 atoms, 64 k-points, 6 steps): 79 s on 16 vCPUs (Intel Xeon)"}, {"method": "HSEsol", "program": "our DFT code", "values": {"volume": 23.43, "a": 3.953, "c": 20.778}, "minus_measured": {"volume": -0.36, "a": -0.019, "c": -0.112}, "volume_above_measured_percent": -1.5, "vCPU_hours": 0.21, "longest_run": "Our DFT code, HSEsol relaxation (4 atoms, 50 k-points, 5 steps): 29 s on 16 vCPUs (AMD EPYC)"}, {"method": "PBE0", "program": "our DFT code", "values": {"volume": 24.08, "a": 3.992, "c": 20.937}, "minus_measured": {"volume": 0.29, "a": 0.02, "c": 0.047}, "volume_above_measured_percent": 1.3, "vCPU_hours": 0.22, "longest_run": "Our DFT code, PBE0 relaxation (4 atoms, 50 k-points, 5 steps): 32 s on 16 vCPUs (AMD EPYC)"}, {"method": "r²SCAN0", "program": "our DFT code", "values": {"volume": 23.71, "a": 3.975, "c": 20.799}, "minus_measured": {"volume": -0.08, "a": 0.003, "c": -0.091}, "volume_above_measured_percent": -0.3, "vCPU_hours": 0.34, "longest_run": "Our DFT code, r²SCAN0 relaxation (4 atoms, 50 k-points, 5 steps): 55 s on 16 vCPUs (AMD EPYC)"}, {"method": "r²SCANh", "program": "our DFT code", "values": {"volume": 23.94, "a": 3.989, "c": 20.852}, "minus_measured": {"volume": 0.15, "a": 0.017, "c": -0.038}, "volume_above_measured_percent": 0.7, "vCPU_hours": 0.18, "longest_run": "Our DFT code, r²SCANh relaxation (4 atoms, 50 k-points, 4 steps): 21 s on 16 vCPUs (AMD EPYC)"}]}, "without_a_value": [{"methods": ["r²SCAN-L in VASP"], "why": "Our set-up doesn't run it."}, {"methods": ["OFR2 in VASP"], "why": "Our set-up doesn't run it."}]}